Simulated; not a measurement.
{"formula": "Sb2S3", "space_group": "Pnma", "property": "heat capacity and entropy", "units": {"heat capacity": "J/(K·mol of atoms)", "standard entropy": "J/(K·mol of atoms)"}, "notes": ["A measured heat capacity is at constant pressure, and so tends to lie above one at constant volume. It also includes any share of the spins and of the conduction electrons.", "A measured entropy includes any share of the spins and of the conduction electrons, and what expansion adds, which a value at a fixed volume leaves out.", "The starting structure is a measured one from the Crystallography Open Database, with 20 atoms in the primitive cell.", "A method without structure_from relaxed the crystal itself. Its time sums all of its runs on this crystal, with any search of magnetic orders. A method with structure_from starts from that ground state, whose runs its time leaves out, and so does one with relaxed_again_from, which then relaxes the crystal by its own method. Runs on elements and free atoms, which many crystals share, are mostly left out too. Machines differ, so like runs' times can differ severalfold. K-points are counted before symmetry."], "measured": [{"quantity": "heat capacity", "value": 23.95, "conditions": "at 298 K", "source": "assessed by Robie and Hemingway, U.S. Geological Survey Bulletin 2131, 1995"}, {"quantity": "standard entropy", "value": 36.4, "conditions": "at 298 K", "source": "assessed by Robie and Hemingway, U.S. Geological Survey Bulletin 2131, 1995"}], "calculated": {"learned potentials": [{"method": "PET-MAD", "program": "the learned potential PET-MAD", "relaxed_again_from": "r²SCAN+rVV10", "calculation": "harmonic phonons in a learned potential", "qualified_as": {"heat capacity": "harmonic, at constant volume, on a structure that the potential relaxed and DFT didn't, at 298 K", "standard entropy": "harmonic, on a structure that the potential relaxed and DFT didn't, at 298 K"}, "notes": ["PET-MAD learned no dispersion forces, so the low modes that move whole layers, chains or molecules are unsure."], "values": {"heat capacity": 23.4, "standard entropy": 36.8}, "minus_measured": {"heat capacity": -0.6, "standard entropy": 0.4}, "vCPU_hours": 0.056, "longest_run": "phonopy, phonon spectrum and thermal properties from given force constants (20 atoms): 2 s on 4 vCPUs (Intel Xeon)"}, {"method": "PET-OMAD", "program": "the learned potential PET-OMAD", "relaxed_again_from": "r²SCAN+rVV10", "calculation": "harmonic phonons in a learned potential", "qualified_as": {"heat capacity": "harmonic, at constant volume, on a structure that the potential relaxed and DFT didn't, at 298 K", "standard entropy": "harmonic, on a structure that the potential relaxed and DFT didn't, at 298 K"}, "notes": ["PET-OMAD learned no dispersion forces, so the low modes that move whole layers, chains or molecules are unsure."], "values": {"heat capacity": 23.4, "standard entropy": 36.2}, "minus_measured": {"heat capacity": -0.6, "standard entropy": -0.2}, "vCPU_hours": 0.066, "longest_run": "phonopy, phonon spectrum and thermal properties from given force constants (20 atoms): 2 s on 4 vCPUs (Intel Xeon)"}, {"method": "PET-OMat", "program": "the learned potential PET-OMat", "relaxed_again_from": "r²SCAN+rVV10", "calculation": "harmonic phonons in a learned potential", "qualified_as": {"heat capacity": "harmonic, at constant volume, on a structure that the potential relaxed and DFT didn't, at 298 K", "standard entropy": "harmonic, on a structure that the potential relaxed and DFT didn't, at 298 K"}, "notes": ["PET-OMat learned no dispersion forces, so the low modes that move whole layers, chains or molecules are unsure."], "caution": "Some of these results are doubtful; see the notes after them.", "values": {"heat capacity": 23.4, "standard entropy": 37.6}, "minus_measured": {"heat capacity": -0.6, "standard entropy": 1.2}, "vCPU_hours": 0.067, "longest_run": "phonopy, phonon spectrum and thermal properties from given force constants (20 atoms): 2 s on 4 vCPUs (Intel Xeon)", "notes_on_the_results": {"notes": ["The mode of 9 cm⁻¹ at q = (1/2, 0, 0) is within the calculation's noise of zero, and so might be imaginary."]}}], "GGAs": [{"method": "PBEsol", "program": "dft", "relaxed_again_from": "r²SCAN+rVV10", "calculation": "harmonic phonons", "qualified_as": {"heat capacity": "harmonic, at constant volume, at 298 K, on the crystal relaxed again in that", "standard entropy": "harmonic, at 298 K, on the crystal relaxed again in that"}, "values": {"heat capacity": 23.4, "standard entropy": 35.7}, "minus_measured": {"heat capacity": -0.6, "standard entropy": -0.7}, "vCPU_hours": 47, "longest_run": "PBEsol DFPT permittivity and Born charges with their ground state (20 atoms, 216 k-points, 864-point k-mesh for the field's response in a reduced basis): 22 min on 16 vCPUs (Intel Xeon)", "notes_on_the_results": {"notes": ["The crystal was first relaxed again in that method, from 24.73 to 23.62 Å³ per atom. That method has no dispersion forces, so the low modes that move whole layers, chains or molecules are unsure."]}}], "meta-GGAs": [{"method": "r²SCAN+rVV10", "program": "dft", "structure_from": "r²SCAN+rVV10", "calculation": "harmonic phonons", "qualified_as": {"heat capacity": "harmonic, at constant volume, at 298 K", "standard entropy": "harmonic, at 298 K"}, "values": {"heat capacity": 23.3, "standard entropy": 35.6}, "minus_measured": {"heat capacity": -0.6, "standard entropy": -0.8}, "vCPU_hours": 136, "longest_run": "r²SCAN+rVV10 single point (160 atoms, 9 k-points): 38 min on 16 vCPUs (Intel Xeon)"}]}, "without_a_value": [{"methods": ["quasi-harmonic phonons (functional: r2SCAN)"], "why": "It ran, and gave no value of this that we count. Its report says: The expansion isn't settled, since its modes vary too much over the zone: a set of wavevectors and a finer one give mean linear coefficients of 17.2 and 14.7 × 10⁻⁶/K."}, {"methods": ["quasi-harmonic phonons (functional: PBEsol)"], "why": "Our set-up doesn't run it: A crystal of layers, chains or molecules needs r2SCAN for its expansion, since that comes with the dispersion that holds them together."}, {"methods": ["quasi-harmonic phonons in a learned potential (potential: PET-MAD)", "quasi-harmonic phonons in a learned potential (potential: PET-OMAD)", "quasi-harmonic phonons in a learned potential (potential: PET-OMat)"], "why": "Our set-up doesn't run it: These potentials have no dispersion, so they give no expansion for a crystal of layers, chains or molecules."}]}